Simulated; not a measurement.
{"formula": "Co", "space_group": "P6_3/mmc", "property": "magnetic order and moments", "units": {"net spin moment": "μB per formula unit"}, "notes": ["A real order can be non-collinear, or repeat over a longer distance than any of the few arrangements that are calculated.", "A measured moment includes the orbital part, which a calculation without spin–orbit coupling leaves out.", "The measured volume is a single paper's, mostly at room temperature, and other papers' can differ from it by 1 or 2%.", "A ground state's magnetic order is among collinear orders.", "A ground state's net spin moment is of the spins alone.", "A hybrid's magnetic order is among a few collinear orders from r²SCAN's search.", "The starting structure is a measured one from the Crystallography Open Database, with 2 atoms in the primitive cell.", "Each ground state has the lowest of a few collinear magnetic orders, which needn't be the real crystal's.", "A method without structure_from relaxed the crystal itself. Its time sums all of its runs on this crystal, with any search of magnetic orders. A method with structure_from starts from that ground state, whose runs its time leaves out, and so does one with relaxed_again_from, which then relaxes the crystal by its own method. Runs on elements and free atoms, which many crystals share, are mostly left out too. Machines differ, so like runs' times can differ severalfold. K-points are counted before symmetry."], "measured": [{"quantity": "magnetic order", "value": "ferromagnetic", "source": "quoted by Roman et al., arXiv:0905.0152, 2009"}, {"quantity": "net moment", "value": 1.71, "conditions": "at 80 to 200 K", "source": "quoted by Antonov et al., Journal of Alloys and Compounds, 2022"}], "calculated": {"the local density approximation": [{"method": "LDA", "program": "our DFT code", "values": {"magnetic order": "ferromagnetic", "net spin moment": 1.51}, "minus_measured": {"net spin moment": -0.2}, "volume_above_measured_percent": -9.6, "vCPU_hours": 0.26, "longest_run": "Our DFT code, LDA single point (2 atoms, 3,179 k-points, spin-polarised, light settings): 31 s on 4 vCPUs (Intel Xeon)"}], "GGAs": [{"method": "AM05", "program": "VASP 6.6.1", "values": {"magnetic order": "ferromagnetic", "net spin moment": 1.58}, "minus_measured": {"net spin moment": -0.13}, "volume_above_measured_percent": -6.7}, {"method": "BLYP", "program": "our DFT code", "values": {"magnetic order": "ferromagnetic", "net spin moment": 1.62}, "minus_measured": {"net spin moment": -0.09}, "volume_above_measured_percent": 2.5, "vCPU_hours": 0.22, "longest_run": "Our DFT code, BLYP single point with band energies (2 atoms, 10,816 k-points, bands at 638 k-points, spin-polarised): 20 s on 4 vCPUs (Intel Xeon)"}, {"method": "PBE", "program": "our DFT code", "values": {"magnetic order": "ferromagnetic", "net spin moment": 1.62}, "minus_measured": {"net spin moment": -0.09}, "volume_above_measured_percent": -2.0, "vCPU_hours": 0.24, "longest_run": "Our DFT code, PBE single point (2 atoms, 3,179 k-points, spin-polarised, light settings): 36 s on 4 vCPUs (Intel Xeon)"}, {"method": "PBEsol", "program": "our DFT code", "values": {"magnetic order": "ferromagnetic", "net spin moment": 1.57}, "minus_measured": {"net spin moment": -0.14}, "volume_above_measured_percent": -6.4, "vCPU_hours": 0.29, "longest_run": "Our DFT code, PBEsol single point (2 atoms, 3,179 k-points, spin-polarised, light settings): 33 s on 4 vCPUs (Intel Xeon)"}, {"method": "revPBE", "program": "our DFT code", "values": {"magnetic order": "ferromagnetic", "net spin moment": 1.64}, "minus_measured": {"net spin moment": -0.07}, "volume_above_measured_percent": 0.1, "vCPU_hours": 0.21, "longest_run": "Our DFT code, revPBE single point with band energies (2 atoms, 10,816 k-points, bands at 638 k-points, spin-polarised): 21 s on 4 vCPUs (Intel Xeon)"}, {"method": "RPBE", "program": "our DFT code", "values": {"magnetic order": "ferromagnetic", "net spin moment": 1.65}, "minus_measured": {"net spin moment": -0.06}, "volume_above_measured_percent": 0.9, "vCPU_hours": 0.26, "longest_run": "Our DFT code, RPBE relaxation (4 atoms, 5,408 k-points, spin-polarised, 8 steps): 25 s on 16 vCPUs (Intel Xeon)"}], "GGAs with dispersion forces": [{"method": "BEEF-vdW", "program": "VASP 6.6.1", "values": {"magnetic order": "ferromagnetic", "net spin moment": 1.66}, "minus_measured": {"net spin moment": -0.05}, "volume_above_measured_percent": 0.0}, {"method": "optB86b-vdW", "program": "VASP 6.6.1", "values": {"magnetic order": "ferromagnetic", "net spin moment": 1.58}, "minus_measured": {"net spin moment": -0.13}, "volume_above_measured_percent": -4.5}, {"method": "optB88-vdW", "program": "VASP 6.6.1", "values": {"magnetic order": "ferromagnetic", "net spin moment": 1.58}, "minus_measured": {"net spin moment": -0.13}, "volume_above_measured_percent": -2.8}, {"method": "PBE+D3", "program": "our DFT code", "values": {"magnetic order": "ferromagnetic", "net spin moment": 1.59}, "minus_measured": {"net spin moment": -0.12}, "volume_above_measured_percent": -4.8, "vCPU_hours": 0.27, "longest_run": "Our DFT code, PBE+D3 single point (8 atoms, 1,100 k-points, spin-polarised, light settings): 22 s on 4 vCPUs (Intel Xeon)"}, {"method": "rev-vdW-DF2", "program": "VASP 6.6.1", "values": {"magnetic order": "ferromagnetic", "net spin moment": 1.57}, "minus_measured": {"net spin moment": -0.14}, "volume_above_measured_percent": -4.2}, {"method": "revPBE+D3", "program": "our DFT code", "values": {"magnetic order": "ferromagnetic", "net spin moment": 1.59}, "minus_measured": {"net spin moment": -0.12}, "volume_above_measured_percent": -5.6, "vCPU_hours": 0.29, "longest_run": "Our DFT code, revPBE+D3 single point (2 atoms, 3,179 k-points, spin-polarised, light settings): 34 s on 4 vCPUs (Intel Xeon)"}, {"method": "rVV10", "program": "VASP 6.6.1", "values": {"magnetic order": "ferromagnetic", "net spin moment": 1.58}, "minus_measured": {"net spin moment": -0.13}, "volume_above_measured_percent": -0.8}, {"method": "vdW-DF-cx", "program": "VASP 6.6.1", "values": {"magnetic order": "ferromagnetic", "net spin moment": 1.59}, "minus_measured": {"net spin moment": -0.12}, "volume_above_measured_percent": -5.7}, {"method": "vdW-DF2", "program": "VASP 6.6.1", "values": {"magnetic order": "ferromagnetic", "net spin moment": 1.61}, "minus_measured": {"net spin moment": -0.1}, "volume_above_measured_percent": 5.1}, {"method": "vdW-DF3-opt2", "program": "VASP 6.6.1", "values": {"magnetic order": "ferromagnetic", "net spin moment": 1.57}, "minus_measured": {"net spin moment": -0.14}, "volume_above_measured_percent": -4.5}], "meta-GGAs": [{"method": "LAK", "program": "VASP 6.6.1", "values": {"magnetic order": "ferromagnetic", "net spin moment": 1.84}, "minus_measured": {"net spin moment": 0.13}, "volume_above_measured_percent": 3.0}, {"method": "MS2", "program": "VASP 6.6.1", "qualified_as": {"net spin moment": "in its own antiferromagnetic order"}, "notes": ["In our tests on magnetic metals, MS2's runs in VASP on one structure settled in states up to 0.17 eV per atom apart."], "values": {"magnetic order": "antiferromagnetic", "net spin moment": 0.0}, "minus_measured": {"net spin moment": -1.71}, "volume_above_measured_percent": -3.2}, {"method": "OFR2", "program": "VASP 6.6.1", "values": {"magnetic order": "ferromagnetic", "net spin moment": 1.62}, "minus_measured": {"net spin moment": -0.09}, "volume_above_measured_percent": -6.1}, {"method": "revTPSS", "program": "VASP 6.6.1", "values": {"magnetic order": "ferromagnetic", "net spin moment": 1.62}, "minus_measured": {"net spin moment": -0.09}, "volume_above_measured_percent": -6.4}, {"method": "r²SCAN", "program": "our DFT code", "notes": ["In our tests r²SCAN made most magnetic metals' net moments too large, a few by over half. A weak moment can be several times too large, and even a large one may not be real."], "values": {"magnetic order": "ferromagnetic", "net spin moment": 1.75}, "minus_measured": {"net spin moment": 0.04}, "volume_above_measured_percent": -4.1, "vCPU_hours": 0.42, "longest_run": "Our DFT code, r²SCAN single point with band energies (2 atoms, 12,393 k-points, bands at 638 k-points, spin-polarised): 31 s on 4 vCPUs (Intel Xeon Platinum 8259CL)"}, {"method": "r²SCAN", "program": "VASP 6.6.1", "notes": ["In our tests r²SCAN made most magnetic metals' net moments too large, a few by over half. A weak moment can be several times too large, and even a large one may not be real."], "values": {"magnetic order": "ferromagnetic", "net spin moment": 1.74}, "minus_measured": {"net spin moment": 0.03}, "volume_above_measured_percent": -4.4}, {"method": "r²SCAN+D3", "program": "our DFT code", "notes": ["In our tests, without D3, r²SCAN made most magnetic metals' net moments too large, a few by over half. A weak moment can be several times too large, and even a large one may not be real."], "values": {"magnetic order": "ferromagnetic", "net spin moment": 1.74}, "minus_measured": {"net spin moment": 0.03}, "volume_above_measured_percent": -5.3, "vCPU_hours": 0.47, "longest_run": "Our DFT code, r²SCAN+D3 single point with band energies (2 atoms, 12,393 k-points, bands at 695 k-points, spin-polarised): 21 s on 4 vCPUs (Intel Xeon)"}, {"method": "r²SCAN+D4", "program": "our DFT code", "notes": ["In our tests, without D4, r²SCAN made most magnetic metals' net moments too large, a few by over half. A weak moment can be several times too large, and even a large one may not be real."], "values": {"magnetic order": "ferromagnetic", "net spin moment": 1.74}, "minus_measured": {"net spin moment": 0.03}, "volume_above_measured_percent": -4.9, "vCPU_hours": 0.44, "longest_run": "Our DFT code, r²SCAN+D4 single point with band energies (2 atoms, 12,393 k-points, bands at 638 k-points, spin-polarised): 20 s on 4 vCPUs (Intel Xeon)"}, {"method": "r²SCAN+rVV10", "program": "our DFT code", "notes": ["In our tests, without rVV10, r²SCAN made most magnetic metals' net moments too large, a few by over half. A weak moment can be several times too large, and even a large one may not be real."], "values": {"magnetic order": "ferromagnetic", "net spin moment": 1.74}, "minus_measured": {"net spin moment": 0.03}, "volume_above_measured_percent": -5.0, "vCPU_hours": 0.43, "longest_run": "Our DFT code, r²SCAN+rVV10 single point with band energies (2 atoms, 12,393 k-points, bands at 638 k-points, spin-polarised): 25 s on 4 vCPUs (Intel Xeon)"}], "hybrid functionals": [{"method": "B3LYP", "program": "our DFT code", "notes": ["In a magnetic alloy or element, B3LYP has several states of the d orbitals, and one of lower symmetry may lie below this one. In our tests in HSE06 one did in four of eight such metals, by 0.04 to 0.21 eV per atom. Opposed spins can themselves lower the symmetry and reach such a state, so the difference between the two orders may be off by as much."], "values": {"magnetic order": "ferromagnetic", "net spin moment": 1.8}, "minus_measured": {"net spin moment": 0.09}, "volume_above_measured_percent": 0.1, "vCPU_hours": 17, "longest_run": "Our DFT code, B3LYP relaxation (4 atoms, 1,280 k-points, spin-polarised, 8 steps): 20 min on 16 vCPUs (AMD EPYC)"}, {"method": "HSE06", "program": "our DFT code", "qualified_as": {"magnetic order": "its energy against the other sort of order wasn't established"}, "values": {"magnetic order": "ferromagnetic", "net spin moment": 2.15}, "minus_measured": {"net spin moment": 0.44}, "volume_above_measured_percent": 9.0, "vCPU_hours": 22, "longest_run": "Our DFT code, HSE06 relaxation (4 atoms, 1,280 k-points, spin-polarised, 10 steps): 32 min on 16 vCPUs (Intel Xeon)"}, {"method": "HSE06+D3", "program": "our DFT code", "qualified_as": {"magnetic order": "its energy against the other sort of order wasn't established"}, "values": {"magnetic order": "ferromagnetic", "net spin moment": 2.08}, "minus_measured": {"net spin moment": 0.37}, "volume_above_measured_percent": 2.3, "vCPU_hours": 17, "longest_run": "Our DFT code, HSE06+D3 relaxation (2 atoms, 2,560 k-points, spin-polarised, 15 steps): 22 min on 16 vCPUs (AMD EPYC)"}, {"method": "HSEsol", "program": "our DFT code", "notes": ["In a magnetic alloy or element, HSEsol has several states of the d orbitals, and one of lower symmetry may lie below this one. In our tests in HSE06 one did in four of eight such metals, by 0.04 to 0.21 eV per atom. Opposed spins can themselves lower the symmetry and reach such a state, so the difference between the two orders may be off by as much."], "values": {"magnetic order": "ferromagnetic", "net spin moment": 1.85}, "minus_measured": {"net spin moment": 0.14}, "volume_above_measured_percent": -5.4, "vCPU_hours": 13, "longest_run": "Our DFT code, HSEsol relaxation (2 atoms, 2,560 k-points, spin-polarised, 9 steps): 23 min on 16 vCPUs (AMD EPYC)"}, {"method": "PBE0", "program": "our DFT code", "qualified_as": {"net spin moment": "in its own antiferromagnetic order"}, "notes": ["In a magnetic alloy or element, PBE0 has several states of the d orbitals, and one of lower symmetry may lie below this one. In our tests in HSE06 one did in four of eight such metals, by 0.04 to 0.21 eV per atom. Opposed spins can themselves lower the symmetry and reach such a state, so the difference between the two orders may be off by as much."], "values": {"magnetic order": "antiferromagnetic", "net spin moment": 0.0}, "minus_measured": {"net spin moment": -1.71}, "volume_above_measured_percent": 14.5, "vCPU_hours": 30, "longest_run": "Our DFT code, PBE0 relaxation (4 atoms, 1,280 k-points, spin-polarised, 8 steps): 38 min on 16 vCPUs (AMD EPYC)"}, {"method": "r²SCAN0", "program": "our DFT code", "qualified_as": {"net spin moment": "in its own antiferromagnetic order"}, "notes": ["In a magnetic alloy or element, r²SCAN0 has several states of the d orbitals, and one of lower symmetry may lie below this one. In our tests in HSE06 one did in four of eight such metals, by 0.04 to 0.21 eV per atom. Opposed spins can themselves lower the symmetry and reach such a state, so the difference between the two orders may be off by as much."], "values": {"magnetic order": "antiferromagnetic", "net spin moment": 0.0}, "minus_measured": {"net spin moment": -1.71}, "volume_above_measured_percent": 15.8, "vCPU_hours": 32, "longest_run": "Our DFT code, r²SCAN0 relaxation (4 atoms, 1,280 k-points, spin-polarised, 8 steps): 36 min on 16 vCPUs (AMD EPYC)"}, {"method": "r²SCANh", "program": "our DFT code", "notes": ["In a magnetic alloy or element, r²SCANh has several states of the d orbitals, and one of lower symmetry may lie below this one. In our tests in HSE06 one did in four of eight such metals, by 0.04 to 0.21 eV per atom. Opposed spins can themselves lower the symmetry and reach such a state, so the difference between the two orders may be off by as much."], "values": {"magnetic order": "ferromagnetic", "net spin moment": 1.83}, "minus_measured": {"net spin moment": 0.12}, "volume_above_measured_percent": -4.1, "vCPU_hours": 10, "longest_run": "Our DFT code, r²SCANh relaxation (4 atoms, 1,280 k-points, spin-polarised, 5 steps): 16 min on 16 vCPUs (Intel Xeon)"}]}, "without_a_value": [{"methods": ["PBE+U in our DFT code"], "why": "Our set-up doesn't run it: PBE+U's Hubbard U and elements' energies were fitted to oxides, and don't hold in an alloy."}, {"methods": ["SCAN in VASP"], "why": "Our set-up doesn't run it."}]}